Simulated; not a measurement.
{"formula": "Sr(NO3)2", "space_group": "Pa-3", "property": "cell", "units": {"volume": "Å³ per atom", "a": "Å"}, "notes": ["The measured volume is a single paper's, mostly at room temperature, and other papers' can differ from it by 1 or 2%.", "A calculated cell leaves out zero-point and thermal expansion, unless its method names them.", "The starting structure is a measured one from the Crystallography Open Database, with 36 atoms in the primitive cell.", "A method without structure_from relaxed the crystal itself. Its time sums all of its runs on this crystal, with any search of magnetic orders. A method with structure_from starts from that ground state, whose runs its time leaves out, and so does one with relaxed_again_from, which then relaxes the crystal by its own method. Runs on elements and free atoms, which many crystals share, are mostly left out too. Machines differ, so like runs' times can differ severalfold. K-points are counted before symmetry."], "measured": [{"quantity": "volume", "value": 13.09, "conditions": "at an unlisted temperature", "source": "Nowotny and Heger, Acta Crystallographica C, 1983; COD 9011344"}, {"quantity": "a", "value": 7.781, "conditions": "at an unlisted temperature", "source": "Nowotny and Heger, Acta Crystallographica C, 1983; COD 9011344"}], "calculated": {"the local density approximation": [{"method": "LDA", "program": "our DFT code", "values": {"volume": 11.99, "a": 7.557}, "minus_measured": {"volume": -1.1, "a": -0.224}, "volume_above_measured_percent": -8.4, "vCPU_hours": 0.083, "longest_run": "Our DFT code, LDA relaxation (36 atoms, 3×3×3 k-mesh, 8 steps): 28 s on 4 vCPUs (AMD EPYC)"}], "GGAs": [{"method": "AM05", "program": "VASP 6.6.1", "values": {"volume": 13.45, "a": 7.853}, "minus_measured": {"volume": 0.36, "a": 0.072}, "volume_above_measured_percent": 2.8}, {"method": "BLYP", "program": "our DFT code", "values": {"volume": 14.38, "a": 8.03}, "minus_measured": {"volume": 1.29, "a": 0.249}, "volume_above_measured_percent": 9.9, "vCPU_hours": 0.15, "longest_run": "Our DFT code, BLYP relaxation (36 atoms, 3×3×3 k-mesh, 11 steps): 61 s on 4 vCPUs (AMD EPYC)"}, {"method": "PBE", "program": "our DFT code", "values": {"volume": 13.82, "a": 7.924}, "minus_measured": {"volume": 0.73, "a": 0.143}, "volume_above_measured_percent": 5.6, "vCPU_hours": 0.11, "longest_run": "Our DFT code, PBE relaxation (36 atoms, 3×3×3 k-mesh, 8 steps): 29 s on 4 vCPUs (AMD EPYC)"}, {"method": "PBEsol", "program": "our DFT code", "values": {"volume": 12.92, "a": 7.749}, "minus_measured": {"volume": -0.17, "a": -0.032}, "volume_above_measured_percent": -1.2, "vCPU_hours": 0.11, "longest_run": "Our DFT code, PBEsol relaxation (36 atoms, 3×3×3 k-mesh, 6 steps): 22 s on 4 vCPUs (AMD EPYC)"}, {"method": "revPBE", "program": "our DFT code", "values": {"volume": 14.92, "a": 8.128}, "minus_measured": {"volume": 1.83, "a": 0.347}, "volume_above_measured_percent": 14.0, "vCPU_hours": 0.15, "longest_run": "Our DFT code, revPBE relaxation (36 atoms, 3×3×3 k-mesh, 11 steps): 64 s on 4 vCPUs (AMD EPYC)"}, {"method": "RPBE", "program": "our DFT code", "values": {"volume": 15.17, "a": 8.173}, "minus_measured": {"volume": 2.08, "a": 0.392}, "volume_above_measured_percent": 15.9, "vCPU_hours": 0.14, "longest_run": "Our DFT code, RPBE relaxation (36 atoms, 3×3×3 k-mesh, 14 steps): 52 s on 4 vCPUs (AMD EPYC)"}], "GGAs with dispersion forces": [{"method": "BEEF-vdW", "program": "VASP 6.6.1", "values": {"volume": 14.12, "a": 7.981}, "minus_measured": {"volume": 1.03, "a": 0.2}, "volume_above_measured_percent": 7.9}, {"method": "optB86b-vdW", "program": "VASP 6.6.1", "values": {"volume": 12.94, "a": 7.753}, "minus_measured": {"volume": -0.15, "a": -0.028}, "volume_above_measured_percent": -1.1}, {"method": "optB88-vdW", "program": "VASP 6.6.1", "values": {"volume": 12.99, "a": 7.761}, "minus_measured": {"volume": -0.1, "a": -0.02}, "volume_above_measured_percent": -0.8}, {"method": "PBE+D3", "program": "our DFT code", "values": {"volume": 13.32, "a": 7.827}, "minus_measured": {"volume": 0.23, "a": 0.046}, "volume_above_measured_percent": 1.8, "vCPU_hours": 0.1, "longest_run": "Our DFT code, PBE+D3 relaxation (36 atoms, 3×3×3 k-mesh, 7 steps): 36 s on 4 vCPUs (AMD EPYC)"}, {"method": "rev-vdW-DF2", "program": "VASP 6.6.1", "values": {"volume": 13.03, "a": 7.769}, "minus_measured": {"volume": -0.06, "a": -0.012}, "volume_above_measured_percent": -0.4}, {"method": "revPBE+D3", "program": "our DFT code", "values": {"volume": 13.7, "a": 7.902}, "minus_measured": {"volume": 0.61, "a": 0.121}, "volume_above_measured_percent": 4.7, "vCPU_hours": 0.12, "longest_run": "Our DFT code, revPBE+D3 relaxation (36 atoms, 3×3×3 k-mesh, 8 steps): 43 s on 4 vCPUs (AMD EPYC)"}, {"method": "rVV10", "program": "VASP 6.6.1", "values": {"volume": 13.08, "a": 7.78}, "minus_measured": {"volume": -0.01, "a": -0.001}, "volume_above_measured_percent": 0.0}, {"method": "vdW-DF-cx", "program": "VASP 6.6.1", "values": {"volume": 13.03, "a": 7.77}, "minus_measured": {"volume": -0.06, "a": -0.011}, "volume_above_measured_percent": -0.4}, {"method": "vdW-DF2", "program": "VASP 6.6.1", "values": {"volume": 13.74, "a": 7.909}, "minus_measured": {"volume": 0.65, "a": 0.128}, "volume_above_measured_percent": 5.0}, {"method": "vdW-DF3-opt2", "program": "VASP 6.6.1", "values": {"volume": 12.85, "a": 7.733}, "minus_measured": {"volume": -0.24, "a": -0.048}, "volume_above_measured_percent": -1.8}], "meta-GGAs": [{"method": "LAK", "program": "VASP 6.6.1", "values": {"volume": 12.92, "a": 7.748}, "minus_measured": {"volume": -0.17, "a": -0.033}, "volume_above_measured_percent": -1.3}, {"method": "MS2", "program": "VASP 6.6.1", "values": {"volume": 13.15, "a": 7.794}, "minus_measured": {"volume": 0.06, "a": 0.013}, "volume_above_measured_percent": 0.5}, {"method": "revTPSS", "program": "VASP 6.6.1", "values": {"volume": 13.42, "a": 7.847}, "minus_measured": {"volume": 0.33, "a": 0.066}, "volume_above_measured_percent": 2.6}, {"method": "r²SCAN", "program": "our DFT code", "values": {"volume": 13.02, "a": 7.768}, "minus_measured": {"volume": -0.07, "a": -0.013}, "volume_above_measured_percent": -0.5, "vCPU_hours": 0.14, "longest_run": "Our DFT code, r²SCAN relaxation (36 atoms, 3×3×3 k-mesh, 6 steps): 35 s on 4 vCPUs (Intel Xeon 6975P-C)"}, {"method": "r²SCAN", "program": "VASP 6.6.1", "values": {"volume": 13.02, "a": 7.769}, "minus_measured": {"volume": -0.07, "a": -0.012}, "volume_above_measured_percent": -0.5}, {"method": "r²SCAN+D3", "program": "our DFT code", "values": {"volume": 12.82, "a": 7.727}, "minus_measured": {"volume": -0.27, "a": -0.054}, "volume_above_measured_percent": -2.1, "vCPU_hours": 0.26, "longest_run": "Our DFT code, r²SCAN+D3 single point (36 atoms, 3×3×3 k-mesh, spin-polarised): 32 s on 4 vCPUs (AMD EPYC)"}, {"method": "r²SCAN+D4", "program": "our DFT code", "values": {"volume": 12.84, "a": 7.732}, "minus_measured": {"volume": -0.25, "a": -0.049}, "volume_above_measured_percent": -1.9, "vCPU_hours": 0.21, "longest_run": "Our DFT code, r²SCAN+D4 relaxation (36 atoms, 3×3×3 k-mesh, 7 steps): 25 s on 16 vCPUs (AMD EPYC)"}, {"method": "r²SCAN+rVV10", "program": "our DFT code", "values": {"volume": 12.67, "a": 7.698}, "minus_measured": {"volume": -0.42, "a": -0.083}, "volume_above_measured_percent": -3.2, "vCPU_hours": 0.11, "H100_GPU_hours": 0.0026, "longest_run": "Our DFT code, r²SCAN+rVV10 single point with band energies (36 atoms, 3×3×3 k-mesh, bands at 2 k-points): 20 s on 4 vCPUs (Intel Xeon)"}, {"method": "SCAN", "program": "VASP 6.6.1", "values": {"volume": 12.78, "a": 7.721}, "minus_measured": {"volume": -0.31, "a": -0.06}, "volume_above_measured_percent": -2.3}], "hybrid functionals": [{"method": "B3LYP", "program": "our DFT code", "values": {"volume": 13.81, "a": 7.923}, "minus_measured": {"volume": 0.72, "a": 0.142}, "volume_above_measured_percent": 5.6, "vCPU_hours": 1.3, "longest_run": "Our DFT code, B3LYP relaxation (36 atoms, 2×2×2 k-mesh, 8 steps): 3.5 min on 16 vCPUs (AMD EPYC)"}, {"method": "HSE06", "program": "our DFT code", "values": {"volume": 13.44, "a": 7.85}, "minus_measured": {"volume": 0.35, "a": 0.069}, "volume_above_measured_percent": 2.7, "vCPU_hours": 0.93, "longest_run": "Our DFT code, HSE06 relaxation (36 atoms, 2×2×2 k-mesh, 6 steps): 2.2 min on 16 vCPUs (AMD EPYC)"}, {"method": "HSE06+D3", "program": "our DFT code", "values": {"volume": 12.9, "a": 7.743}, "minus_measured": {"volume": -0.19, "a": -0.038}, "volume_above_measured_percent": -1.5, "vCPU_hours": 1.3, "H100_GPU_hours": 0.0026, "longest_run": "Our DFT code, HSE06+D3 relaxation (36 atoms, 2×2×2 k-mesh, 6 steps): 3.3 min on 16 vCPUs (AMD EPYC)"}, {"method": "HSEsol", "program": "our DFT code", "values": {"volume": 12.77, "a": 7.717}, "minus_measured": {"volume": -0.32, "a": -0.064}, "volume_above_measured_percent": -2.4, "vCPU_hours": 1.3, "longest_run": "Our DFT code, HSEsol relaxation (36 atoms, 2×2×2 k-mesh, 6 steps): 3.9 min on 16 vCPUs (Intel Xeon)"}, {"method": "PBE0", "program": "our DFT code", "values": {"volume": 13.41, "a": 7.845}, "minus_measured": {"volume": 0.32, "a": 0.064}, "volume_above_measured_percent": 2.5, "vCPU_hours": 1.5, "longest_run": "Our DFT code, PBE0 relaxation (36 atoms, 2×2×2 k-mesh, 6 steps): 4.5 min on 16 vCPUs (Intel Xeon)"}, {"method": "r²SCAN0", "program": "our DFT code", "values": {"volume": 12.88, "a": 7.74}, "minus_measured": {"volume": -0.21, "a": -0.041}, "volume_above_measured_percent": -1.6, "vCPU_hours": 1.4, "longest_run": "Our DFT code, r²SCAN0 relaxation (36 atoms, 2×2×2 k-mesh, 6 steps): 4.2 min on 16 vCPUs (Intel Xeon)"}, {"method": "r²SCANh", "program": "our DFT code", "values": {"volume": 12.97, "a": 7.758}, "minus_measured": {"volume": -0.12, "a": -0.023}, "volume_above_measured_percent": -0.9, "vCPU_hours": 1.1, "longest_run": "Our DFT code, r²SCANh relaxation (36 atoms, 2×2×2 k-mesh, 5 steps): 3.2 min on 16 vCPUs (AMD EPYC)"}]}, "without_a_value": [{"methods": ["OFR2 in VASP"], "why": "Our set-up doesn't run it."}]}